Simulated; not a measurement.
{"formula": "Al2O3", "space_group": "R-3c", "property": "thermal expansion", "units": {"linear thermal expansion along c": "10⁻⁶/K", "linear thermal expansion in the basal plane": "10⁻⁶/K"}, "notes": ["The starting structure is a measured one from the Crystallography Open Database, with 10 atoms in the primitive cell.", "A method without structure_from relaxed the crystal itself. Its time sums all of its runs on this crystal, with any search of magnetic orders. A method with structure_from starts from that ground state, whose runs its time leaves out, and so does one with relaxed_again_from, which then relaxes the crystal by its own method. Runs on elements and free atoms, which many crystals share, are mostly left out too. Machines differ, so like runs' times can differ severalfold. K-points are counted before symmetry."], "notes_on_several_methods": [{"methods": "all", "note": "This first-order formula was chosen here over the full quasi-harmonic one because it matched measured expansions better, and this crystal may have been among those compared."}], "measured": [{"quantity": "linear thermal expansion along c", "value": 5.9, "conditions": "along c, at 300 K, from nine studies' combined data", "source": "assessed by White and Roberts, High Temperatures - High Pressures, 1983"}, {"quantity": "linear thermal expansion in the basal plane", "value": 5.15, "conditions": "in the basal plane, at 300 K, from nine studies' combined data", "source": "assessed by White and Roberts, High Temperatures - High Pressures, 1983"}, {"quantity": "Grüneisen parameter", "value": 1.34, "conditions": "at 300 K, from expansion, elasticity and heat capacity", "source": "assessed by Pankov et al., Russian Journal of Earth Sciences, 1998"}], "calculated": {"learned potentials": [{"method": "PET-MAD, quasi-harmonic to first order, on a structure that the potential relaxed and DFT didn't, at 300 K", "program": "the learned potential PET-MAD", "relaxed_again_from": "r²SCAN", "calculation": "quasi-harmonic phonons in a learned potential", "values": {"linear thermal expansion along c": 8.17, "linear thermal expansion in the basal plane": 5.76, "Grüneisen parameter": 1.44}, "minus_measured": {"linear thermal expansion along c": 2.27, "linear thermal expansion in the basal plane": 0.61, "Grüneisen parameter": 0.1}, "vCPU_hours": 0.11, "longest_run": "The learned potential PET-MAD, relaxation, and quasi-harmonic phonons in supercells (10-atom unit cell): 85 s on 4 vCPUs (AMD EPYC)", "notes_on_the_results": {"notes": ["The axes are those of its cell in R-3c, with a = 4.76 and c = 12.99 Å. The values along them are very unsure: the length of our pulls alone can part two equivalent directions by 10 × 10⁻⁶/K, as it did when hcp Zr was treated as orthorhombic. It leaves out electrons, spins, defects, melting and other changes of phase, and any anharmonicity beyond the modes' shift with strain."]}}, {"method": "PET-OMAD, quasi-harmonic to first order, on a structure that the potential relaxed and DFT didn't, at 300 K", "program": "the learned potential PET-OMAD", "relaxed_again_from": "r²SCAN", "calculation": "quasi-harmonic phonons in a learned potential", "values": {"linear thermal expansion along c": 8.68, "linear thermal expansion in the basal plane": 5.03, "Grüneisen parameter": 1.36}, "minus_measured": {"linear thermal expansion along c": 2.78, "linear thermal expansion in the basal plane": -0.12, "Grüneisen parameter": 0.02}, "vCPU_hours": 0.088, "longest_run": "The learned potential PET-OMAD, relaxation, and quasi-harmonic phonons in supercells (10-atom unit cell): 68 s on 4 vCPUs (AMD EPYC)", "notes_on_the_results": {"notes": ["The axes are those of its cell in R-3c, with a = 4.78 and c = 13.02 Å. The values along them are very unsure: the length of our pulls alone can part two equivalent directions by 10 × 10⁻⁶/K, as it did when hcp Zr was treated as orthorhombic."]}}, {"method": "PET-OMat, quasi-harmonic to first order, on a structure that the potential relaxed and DFT didn't, at 300 K", "program": "the learned potential PET-OMat", "relaxed_again_from": "r²SCAN", "calculation": "quasi-harmonic phonons in a learned potential", "values": {"linear thermal expansion along c": 9.62, "linear thermal expansion in the basal plane": 5.5, "Grüneisen parameter": 1.47}, "minus_measured": {"linear thermal expansion along c": 3.72, "linear thermal expansion in the basal plane": 0.35, "Grüneisen parameter": 0.13}, "vCPU_hours": 0.087, "longest_run": "The learned potential PET-OMat, relaxation, and quasi-harmonic phonons in supercells (10-atom unit cell): 68 s on 4 vCPUs (AMD EPYC)", "notes_on_the_results": {"notes": ["The axes are those of its cell in R-3c, with a = 4.81 and c = 13.12 Å. The values along them are very unsure: the length of our pulls alone can part two equivalent directions by 10 × 10⁻⁶/K, as it did when hcp Zr was treated as orthorhombic. It leaves out electrons, spins, defects, melting and other changes of phase, and any anharmonicity beyond the modes' shift with strain."]}}], "GGAs": [{"method": "PBEsol, quasi-harmonic to first order, at 300 K, on the crystal relaxed again in that", "program": "The DFT code; the learned potential PET-OMAD; the learned potential PET-MAD; the learned potential PET-OMat", "relaxed_again_from": "r²SCAN", "calculation": "quasi-harmonic phonons", "notes": ["Learned potentials only chose its wavevectors and screened its stability."], "values": {"linear thermal expansion along c": 6.64, "linear thermal expansion in the basal plane": 5.7, "Grüneisen parameter": 1.35}, "minus_measured": {"linear thermal expansion along c": 0.74, "linear thermal expansion in the basal plane": 0.55, "Grüneisen parameter": 0.01}, "vCPU_hours": 2.1, "longest_run": "PBEsol single point (20 atoms, 75 k-points): 34 s on 4 vCPUs (Intel Xeon)"}], "meta-GGAs": [{"method": "r²SCAN, quasi-harmonic to first order, at 300 K", "program": "The DFT code; the learned potential PET-OMAD; the learned potential PET-MAD; the learned potential PET-OMat", "structure_from": "r²SCAN", "calculation": "quasi-harmonic phonons", "notes": ["Learned potentials only chose its wavevectors and screened its stability."], "values": {"linear thermal expansion along c": 6.25, "linear thermal expansion in the basal plane": 5.34, "Grüneisen parameter": 1.37}, "minus_measured": {"linear thermal expansion along c": 0.35, "linear thermal expansion in the basal plane": 0.19, "Grüneisen parameter": 0.03}, "vCPU_hours": 4.8, "longest_run": "r²SCAN single point (20 atoms, 75 k-points): 64 s on 4 vCPUs (Intel Xeon)"}]}}